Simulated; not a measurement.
{"formula": "GaP", "space_group": "F-43m", "property": "stiffness", "units": {"bulk modulus": "GPa", "isotropic shear modulus": "GPa", "elastic constant C₁₁": "GPa", "elastic constant C₁₂": "GPa", "elastic constant C₄₄": "GPa", "hardness": "GPa"}, "notes": ["Crystals usually soften as they warm, so a modulus that is measured at room temperature tends to lie below the true one at 0 K.", "A hardness depends on the load, and on the sample's defects and grain size.", "The starting structure is a measured one from the Crystallography Open Database, with 2 atoms in the primitive cell.", "A method without structure_from relaxed the crystal itself. Its time sums all of its runs on this crystal, with any search of magnetic orders. A method with structure_from starts from that ground state, whose runs its time leaves out, and so does one with relaxed_again_from, which then relaxes the crystal by its own method. Runs on elements and free atoms, which many crystals share, are mostly left out too. Machines differ, so like runs' times can differ severalfold. K-points are counted before symmetry."], "measured": [{"quantity": "bulk modulus", "value": 87.5, "conditions": "by x-ray diffraction under pressure, on a single crystal", "source": "Lavina et al., arXiv:1709.06667, 2017"}, {"quantity": "isotropic shear modulus", "value": 55.3, "conditions": "from ultrasonic velocities", "source": "quoted by Toher et al., arXiv:1611.05714, 2016"}, {"quantity": "isotropic Poisson's ratio", "value": 0.244, "conditions": "from ultrasonic velocities", "source": "quoted by Toher et al., arXiv:1611.05714, 2016"}, {"quantity": "elastic constant C₁₁", "value": 140, "source": "quoted by Tanner et al., arXiv:1812.04560, 2018"}, {"quantity": "elastic constant C₁₂", "value": 62, "source": "quoted by Tanner et al., arXiv:1812.04560, 2018"}, {"quantity": "elastic constant C₄₄", "value": 70, "source": "quoted by Tanner et al., arXiv:1812.04560, 2018"}, {"quantity": "hardness", "value": 9.5, "conditions": "a Vickers hardness", "source": "quoted by Mazhnik and Oganov, Journal of Applied Physics, 2019"}], "calculated": {"learned potentials": [{"method": "PET-MAD, Reuss's bound at 300 K, on a structure that the potential relaxed and DFT didn't", "program": "the learned potential PET-MAD", "relaxed_again_from": "r²SCAN", "calculation": "quasi-harmonic phonons in a learned potential", "values": {"bulk modulus": 76.1}, "details": {"bulk modulus": "and 78.4 at 0 K without vibrations"}, "minus_measured": {"bulk modulus": -11.4}, "vCPU_hours": 0.038, "longest_run": "The learned potential PET-MAD, relaxation, and quasi-harmonic phonons in supercells (2-atom unit cell): 25 s on 4 vCPUs (Intel Xeon)"}, {"method": "PET-OMAD, Reuss's bound at 300 K, on a structure that the potential relaxed and DFT didn't", "program": "the learned potential PET-OMAD", "relaxed_again_from": "r²SCAN", "calculation": "quasi-harmonic phonons in a learned potential", "values": {"bulk modulus": 76.8}, "details": {"bulk modulus": "and 78.8 at 0 K without vibrations"}, "minus_measured": {"bulk modulus": -10.7}, "vCPU_hours": 0.038, "longest_run": "The learned potential PET-OMAD, relaxation, and quasi-harmonic phonons in supercells (2-atom unit cell): 26 s on 4 vCPUs (AMD EPYC)"}, {"method": "PET-OMat, Reuss's bound at 300 K, on a structure that the potential relaxed and DFT didn't", "program": "the learned potential PET-OMat", "relaxed_again_from": "r²SCAN", "calculation": "quasi-harmonic phonons in a learned potential", "values": {"bulk modulus": 73.3}, "details": {"bulk modulus": "and 75.5 at 0 K without vibrations"}, "minus_measured": {"bulk modulus": -14.2}, "vCPU_hours": 0.034, "longest_run": "The learned potential PET-OMat, relaxation, and quasi-harmonic phonons in supercells (2-atom unit cell): 22 s on 4 vCPUs (AMD EPYC)"}], "the local density approximation": [{"method": "LDA", "program": "our DFT code", "structure_from": "LDA", "calculation": "small strains", "values": {"bulk modulus": 90.0, "isotropic shear modulus": 56.0, "isotropic Poisson's ratio": 0.242, "elastic constant C₁₁": 142, "elastic constant C₁₂": 63.9, "elastic constant C₄₄": 71.1}, "minus_measured": {"bulk modulus": 2.5, "isotropic shear modulus": 0.7, "isotropic Poisson's ratio": -0.002, "elastic constant C₁₁": 2, "elastic constant C₁₂": 1.9, "elastic constant C₄₄": 1.1}, "vCPU_hours": 0.0067, "longest_run": "Our DFT code, LDA relaxation in a fixed cell for the elastic constants (2 atoms, 432 k-points, 3 steps): 3 s on 4 vCPUs (Intel Xeon)"}], "GGAs": [{"method": "AM05", "program": "VASP 6.6.1", "structure_from": "AM05", "calculation": "small strains", "values": {"bulk modulus": 82.5, "isotropic shear modulus": 53.9, "isotropic Poisson's ratio": 0.232, "elastic constant C₁₁": 133, "elastic constant C₁₂": 57.1, "elastic constant C₄₄": 68.0}, "minus_measured": {"bulk modulus": -5.0, "isotropic shear modulus": -1.4, "isotropic Poisson's ratio": -0.012, "elastic constant C₁₁": -7, "elastic constant C₁₂": -4.9, "elastic constant C₄₄": -2.0}}, {"method": "BLYP", "program": "our DFT code", "structure_from": "BLYP", "calculation": "small strains", "values": {"bulk modulus": 64.9, "isotropic shear modulus": 49.3, "isotropic Poisson's ratio": 0.197, "elastic constant C₁₁": 113, "elastic constant C₁₂": 40.8, "elastic constant C₄₄": 60.8}, "minus_measured": {"bulk modulus": -22.6, "isotropic shear modulus": -6.0, "isotropic Poisson's ratio": -0.047, "elastic constant C₁₁": -27, "elastic constant C₁₂": -21.2, "elastic constant C₄₄": -9.2}, "vCPU_hours": 0.0089, "longest_run": "Our DFT code, BLYP relaxation in a fixed cell for the elastic constants (2 atoms, 432 k-points, 3 steps): 4 s on 4 vCPUs (Intel Xeon)"}, {"method": "PBE", "program": "our DFT code", "structure_from": "PBE", "calculation": "small strains", "values": {"bulk modulus": 76.8, "isotropic shear modulus": 51.3, "isotropic Poisson's ratio": 0.227, "elastic constant C₁₁": 125, "elastic constant C₁₂": 52.5, "elastic constant C₄₄": 64.6}, "minus_measured": {"bulk modulus": -10.7, "isotropic shear modulus": -4.0, "isotropic Poisson's ratio": -0.017, "elastic constant C₁₁": -15, "elastic constant C₁₂": -9.5, "elastic constant C₄₄": -5.4}, "vCPU_hours": 0.016, "longest_run": "Our DFT code, PBE relaxation in a fixed cell for the elastic constants (2 atoms, 432 k-points, 3 steps): 7 s on 4 vCPUs (Intel Xeon)"}, {"method": "PBEsol", "program": "our DFT code", "structure_from": "PBEsol", "calculation": "small strains", "values": {"bulk modulus": 84.9, "isotropic shear modulus": 53.1, "isotropic Poisson's ratio": 0.241, "elastic constant C₁₁": 134, "elastic constant C₁₂": 60.1, "elastic constant C₄₄": 67.5}, "minus_measured": {"bulk modulus": -2.6, "isotropic shear modulus": -2.2, "isotropic Poisson's ratio": -0.003, "elastic constant C₁₁": -6, "elastic constant C₁₂": -1.9, "elastic constant C₄₄": -2.5}, "vCPU_hours": 0.0089, "longest_run": "Our DFT code, PBEsol relaxation in a fixed cell for the elastic constants (2 atoms, 432 k-points, 3 steps): 4 s on 4 vCPUs (Intel Xeon)"}, {"method": "PBEsol, Reuss's bound at 300 K, on the crystal relaxed again in that", "program": "Our DFT code; the learned potential PET-OMAD; the learned potential PET-MAD; the learned potential PET-OMat", "relaxed_again_from": "r²SCAN", "calculation": "quasi-harmonic phonons", "notes": ["Learned potentials only chose its wavevectors and screened its stability."], "values": {"bulk modulus": 82.9}, "details": {"bulk modulus": "and 85.1 at 0 K without vibrations"}, "minus_measured": {"bulk modulus": -4.6}, "vCPU_hours": 0.9, "longest_run": "Our DFT code, PBEsol single point (12 atoms, 112 k-points): 32 s on 4 vCPUs (Intel Xeon)"}, {"method": "revPBE", "program": "our DFT code", "structure_from": "revPBE", "calculation": "small strains", "values": {"bulk modulus": 72.6, "isotropic shear modulus": 50.2, "isotropic Poisson's ratio": 0.219, "elastic constant C₁₁": 120, "elastic constant C₁₂": 48.6, "elastic constant C₄₄": 62.9}, "minus_measured": {"bulk modulus": -14.9, "isotropic shear modulus": -5.1, "isotropic Poisson's ratio": -0.025, "elastic constant C₁₁": -20, "elastic constant C₁₂": -13.4, "elastic constant C₄₄": -7.1}, "vCPU_hours": 0.0089, "longest_run": "Our DFT code, revPBE relaxation in a fixed cell for the elastic constants (2 atoms, 432 k-points, 3 steps): 4 s on 4 vCPUs (Intel Xeon)"}, {"method": "RPBE", "program": "our DFT code", "structure_from": "RPBE", "calculation": "small strains", "values": {"bulk modulus": 71.0, "isotropic shear modulus": 49.8, "isotropic Poisson's ratio": 0.216, "elastic constant C₁₁": 119, "elastic constant C₁₂": 47.2, "elastic constant C₄₄": 62.3}, "minus_measured": {"bulk modulus": -16.5, "isotropic shear modulus": -5.5, "isotropic Poisson's ratio": -0.028, "elastic constant C₁₁": -21, "elastic constant C₁₂": -14.8, "elastic constant C₄₄": -7.7}, "vCPU_hours": 0.0078, "longest_run": "Our DFT code, RPBE relaxation in a fixed cell for the elastic constants (2 atoms, 432 k-points, 3 steps): 4 s on 4 vCPUs (Intel Xeon)"}], "GGAs with dispersion forces": [{"method": "BEEF-vdW", "program": "VASP 6.6.1", "structure_from": "BEEF-vdW", "calculation": "small strains", "values": {"bulk modulus": 73.6, "isotropic shear modulus": 50.7, "isotropic Poisson's ratio": 0.22, "elastic constant C₁₁": 122, "elastic constant C₁₂": 49.5, "elastic constant C₄₄": 63.7}, "minus_measured": {"bulk modulus": -13.9, "isotropic shear modulus": -4.6, "isotropic Poisson's ratio": -0.024, "elastic constant C₁₁": -18, "elastic constant C₁₂": -12.5, "elastic constant C₄₄": -6.3}}, {"method": "optB86b-vdW", "program": "VASP 6.6.1", "structure_from": "optB86b-vdW", "calculation": "small strains", "values": {"bulk modulus": 79.7, "isotropic shear modulus": 51.3, "isotropic Poisson's ratio": 0.235, "elastic constant C₁₁": 128, "elastic constant C₁₂": 55.6, "elastic constant C₄₄": 65.0}, "minus_measured": {"bulk modulus": -7.8, "isotropic shear modulus": -4.0, "isotropic Poisson's ratio": -0.009, "elastic constant C₁₁": -12, "elastic constant C₁₂": -6.4, "elastic constant C₄₄": -5.0}}, {"method": "optB88-vdW", "program": "VASP 6.6.1", "structure_from": "optB88-vdW", "calculation": "small strains", "values": {"bulk modulus": 76.1, "isotropic shear modulus": 50.7, "isotropic Poisson's ratio": 0.227, "elastic constant C₁₁": 124, "elastic constant C₁₂": 52.2, "elastic constant C₄₄": 64.0}, "minus_measured": {"bulk modulus": -11.4, "isotropic shear modulus": -4.6, "isotropic Poisson's ratio": -0.017, "elastic constant C₁₁": -16, "elastic constant C₁₂": -9.8, "elastic constant C₄₄": -6.0}}, {"method": "PBE+D3", "program": "our DFT code", "structure_from": "PBE+D3", "calculation": "small strains", "values": {"bulk modulus": 83.7, "isotropic shear modulus": 52.9, "isotropic Poisson's ratio": 0.239, "elastic constant C₁₁": 132, "elastic constant C₁₂": 59.3, "elastic constant C₄₄": 67.7}, "minus_measured": {"bulk modulus": -3.8, "isotropic shear modulus": -2.4, "isotropic Poisson's ratio": -0.005, "elastic constant C₁₁": -8, "elastic constant C₁₂": -2.7, "elastic constant C₄₄": -2.3}, "vCPU_hours": 0.019, "longest_run": "Our DFT code, PBE+D3 relaxation in a fixed cell for the elastic constants (2 atoms, 432 k-points, 3 steps): 9 s on 4 vCPUs (Intel Xeon)"}, {"method": "rev-vdW-DF2", "program": "VASP 6.6.1", "structure_from": "rev-vdW-DF2", "calculation": "small strains", "values": {"bulk modulus": 78.3, "isotropic shear modulus": 51.1, "isotropic Poisson's ratio": 0.232, "elastic constant C₁₁": 126, "elastic constant C₁₂": 54.4, "elastic constant C₄₄": 64.7}, "minus_measured": {"bulk modulus": -9.2, "isotropic shear modulus": -4.2, "isotropic Poisson's ratio": -0.012, "elastic constant C₁₁": -14, "elastic constant C₁₂": -7.6, "elastic constant C₄₄": -5.3}}, {"method": "revPBE+D3", "program": "our DFT code", "structure_from": "revPBE+D3", "calculation": "small strains", "values": {"bulk modulus": 86.6, "isotropic shear modulus": 53.3, "isotropic Poisson's ratio": 0.245, "elastic constant C₁₁": 135, "elastic constant C₁₂": 62.4, "elastic constant C₄₄": 68.9}, "minus_measured": {"bulk modulus": -0.9, "isotropic shear modulus": -2.0, "isotropic Poisson's ratio": 0.001, "elastic constant C₁₁": -5, "elastic constant C₁₂": 0.4, "elastic constant C₄₄": -1.1}, "vCPU_hours": 0.0089, "longest_run": "Our DFT code, revPBE+D3 relaxation in a fixed cell for the elastic constants (2 atoms, 432 k-points, 3 steps): 4 s on 4 vCPUs (Intel Xeon)"}, {"method": "rVV10", "program": "VASP 6.6.1", "structure_from": "rVV10", "calculation": "small strains", "values": {"bulk modulus": 74.8, "isotropic shear modulus": 50.0, "isotropic Poisson's ratio": 0.226, "elastic constant C₁₁": 122, "elastic constant C₁₂": 51.2, "elastic constant C₄₄": 63.2}, "minus_measured": {"bulk modulus": -12.7, "isotropic shear modulus": -5.3, "isotropic Poisson's ratio": -0.018, "elastic constant C₁₁": -18, "elastic constant C₁₂": -10.8, "elastic constant C₄₄": -6.8}}, {"method": "vdW-DF-cx", "program": "VASP 6.6.1", "structure_from": "vdW-DF-cx", "calculation": "small strains", "values": {"bulk modulus": 82.4, "isotropic shear modulus": 51.8, "isotropic Poisson's ratio": 0.24, "elastic constant C₁₁": 131, "elastic constant C₁₂": 58.3, "elastic constant C₄₄": 65.9}, "minus_measured": {"bulk modulus": -5.1, "isotropic shear modulus": -3.5, "isotropic Poisson's ratio": -0.004, "elastic constant C₁₁": -9, "elastic constant C₁₂": -3.7, "elastic constant C₄₄": -4.1}}, {"method": "vdW-DF2", "program": "VASP 6.6.1", "structure_from": "vdW-DF2", "calculation": "small strains", "values": {"bulk modulus": 61.4, "isotropic shear modulus": 46.1, "isotropic Poisson's ratio": 0.2, "elastic constant C₁₁": 106, "elastic constant C₁₂": 39.1, "elastic constant C₄₄": 57.1}, "minus_measured": {"bulk modulus": -26.1, "isotropic shear modulus": -9.2, "isotropic Poisson's ratio": -0.044, "elastic constant C₁₁": -34, "elastic constant C₁₂": -22.9, "elastic constant C₄₄": -12.9}}, {"method": "vdW-DF3-opt2", "program": "VASP 6.6.1", "structure_from": "vdW-DF3-opt2", "calculation": "small strains", "values": {"bulk modulus": 79.3, "isotropic shear modulus": 51.3, "isotropic Poisson's ratio": 0.234, "elastic constant C₁₁": 127, "elastic constant C₁₂": 55.2, "elastic constant C₄₄": 65.1}, "minus_measured": {"bulk modulus": -8.2, "isotropic shear modulus": -4.0, "isotropic Poisson's ratio": -0.01, "elastic constant C₁₁": -13, "elastic constant C₁₂": -6.8, "elastic constant C₄₄": -4.9}}], "meta-GGAs": [{"method": "LAK", "program": "VASP 6.6.1", "structure_from": "LAK", "calculation": "small strains", "values": {"bulk modulus": 84.8, "isotropic shear modulus": 55.7, "isotropic Poisson's ratio": 0.231, "elastic constant C₁₁": 140, "elastic constant C₁₂": 56.9, "elastic constant C₄₄": 67.5}, "minus_measured": {"bulk modulus": -2.7, "isotropic shear modulus": 0.4, "isotropic Poisson's ratio": -0.013, "elastic constant C₁₁": 0, "elastic constant C₁₂": -5.1, "elastic constant C₄₄": -2.5}}, {"method": "MS2", "program": "VASP 6.6.1", "structure_from": "MS2", "calculation": "small strains", "values": {"bulk modulus": 85.9, "isotropic shear modulus": 56.9, "isotropic Poisson's ratio": 0.229, "elastic constant C₁₁": 139, "elastic constant C₁₂": 59.3, "elastic constant C₄₄": 72.2}, "minus_measured": {"bulk modulus": -1.6, "isotropic shear modulus": 1.6, "isotropic Poisson's ratio": -0.015, "elastic constant C₁₁": -1, "elastic constant C₁₂": -2.7, "elastic constant C₄₄": 2.2}}, {"method": "OFR2", "program": "VASP 6.6.1", "structure_from": "OFR2", "calculation": "small strains", "values": {"bulk modulus": 89.9, "isotropic shear modulus": 54.4, "isotropic Poisson's ratio": 0.248, "elastic constant C₁₁": 141, "elastic constant C₁₂": 64.6, "elastic constant C₄₄": 69.2}, "minus_measured": {"bulk modulus": 2.4, "isotropic shear modulus": -0.9, "isotropic Poisson's ratio": 0.004, "elastic constant C₁₁": 1, "elastic constant C₁₂": 2.6, "elastic constant C₄₄": -0.8}}, {"method": "revTPSS", "program": "VASP 6.6.1", "structure_from": "revTPSS", "calculation": "small strains", "values": {"bulk modulus": 81.4, "isotropic shear modulus": 51.3, "isotropic Poisson's ratio": 0.24, "elastic constant C₁₁": 129, "elastic constant C₁₂": 57.7, "elastic constant C₄₄": 65.5}, "minus_measured": {"bulk modulus": -6.1, "isotropic shear modulus": -4.0, "isotropic Poisson's ratio": -0.004, "elastic constant C₁₁": -11, "elastic constant C₁₂": -4.3, "elastic constant C₄₄": -4.5}}, {"method": "r²SCAN", "program": "our DFT code", "structure_from": "r²SCAN", "calculation": "small strains", "values": {"bulk modulus": 87.8, "isotropic shear modulus": 57.9, "isotropic Poisson's ratio": 0.229, "elastic constant C₁₁": 142, "elastic constant C₁₂": 60.5, "elastic constant C₄₄": 73.2}, "minus_measured": {"bulk modulus": 0.3, "isotropic shear modulus": 2.6, "isotropic Poisson's ratio": -0.015, "elastic constant C₁₁": 2, "elastic constant C₁₂": -1.5, "elastic constant C₄₄": 3.2}, "vCPU_hours": 0.016, "longest_run": "Our DFT code, r²SCAN relaxation in a fixed cell for the elastic constants (2 atoms, 432 k-points, 3 steps): 7 s on 4 vCPUs (Intel Xeon)"}, {"method": "r²SCAN", "program": "VASP 6.6.1", "structure_from": "r²SCAN", "calculation": "small strains", "values": {"bulk modulus": 87.1, "isotropic shear modulus": 57.8, "isotropic Poisson's ratio": 0.228, "elastic constant C₁₁": 141, "elastic constant C₁₂": 60.0, "elastic constant C₄₄": 73.3}, "minus_measured": {"bulk modulus": -0.4, "isotropic shear modulus": 2.5, "isotropic Poisson's ratio": -0.016, "elastic constant C₁₁": 1, "elastic constant C₁₂": -2.0, "elastic constant C₄₄": 3.3}}, {"method": "r²SCAN+D3", "program": "our DFT code", "structure_from": "r²SCAN+D3", "calculation": "small strains", "values": {"bulk modulus": 90.5, "isotropic shear modulus": 58.6, "isotropic Poisson's ratio": 0.234, "elastic constant C₁₁": 145, "elastic constant C₁₂": 63.1, "elastic constant C₄₄": 74.5}, "minus_measured": {"bulk modulus": 3.0, "isotropic shear modulus": 3.3, "isotropic Poisson's ratio": -0.01, "elastic constant C₁₁": 5, "elastic constant C₁₂": 1.1, "elastic constant C₄₄": 4.5}, "vCPU_hours": 0.016, "longest_run": "Our DFT code, r²SCAN+D3 relaxation in a fixed cell for the elastic constants (2 atoms, 432 k-points, 3 steps): 7 s on 4 vCPUs (Intel Xeon)"}, {"method": "r²SCAN+D4", "program": "our DFT code", "structure_from": "r²SCAN+D4", "calculation": "small strains", "values": {"bulk modulus": 90.3, "isotropic shear modulus": 58.5, "isotropic Poisson's ratio": 0.234, "elastic constant C₁₁": 145, "elastic constant C₁₂": 63.0, "elastic constant C₄₄": 74.3}, "minus_measured": {"bulk modulus": 2.8, "isotropic shear modulus": 3.2, "isotropic Poisson's ratio": -0.01, "elastic constant C₁₁": 5, "elastic constant C₁₂": 1.0, "elastic constant C₄₄": 4.3}, "vCPU_hours": 0.019, "longest_run": "Our DFT code, r²SCAN+D4 relaxation in a fixed cell for the elastic constants (2 atoms, 432 k-points, 3 steps): 7 s on 4 vCPUs (Intel Xeon)"}, {"method": "r²SCAN+rVV10", "program": "our DFT code", "structure_from": "r²SCAN+rVV10", "calculation": "small strains", "values": {"bulk modulus": 90.0, "isotropic shear modulus": 57.8, "isotropic Poisson's ratio": 0.235, "elastic constant C₁₁": 144, "elastic constant C₁₂": 63.0, "elastic constant C₄₄": 73.5}, "minus_measured": {"bulk modulus": 2.5, "isotropic shear modulus": 2.5, "isotropic Poisson's ratio": -0.009, "elastic constant C₁₁": 4, "elastic constant C₁₂": 1.0, "elastic constant C₄₄": 3.5}, "vCPU_hours": 0.022, "longest_run": "Our DFT code, r²SCAN+rVV10 relaxation in a fixed cell for the elastic constants (2 atoms, 432 k-points, 3 steps): 10 s on 4 vCPUs (Intel Xeon)"}, {"method": "r²SCAN, Reuss's bound at 300 K", "program": "Our DFT code; the learned potential PET-OMAD; the learned potential PET-MAD; the learned potential PET-OMat", "structure_from": "r²SCAN", "calculation": "quasi-harmonic phonons", "notes": ["Learned potentials only chose its wavevectors and screened its stability."], "values": {"bulk modulus": 85.6}, "details": {"bulk modulus": "and 87.9 at 0 K without vibrations"}, "minus_measured": {"bulk modulus": -1.9}, "vCPU_hours": 2.2, "longest_run": "Our DFT code, r²SCAN single point (12 atoms, 108 k-points, 535 eV cutoff): 62 s on 4 vCPUs (Intel Xeon)"}, {"method": "SCAN", "program": "VASP 6.6.1", "structure_from": "SCAN", "calculation": "small strains", "values": {"bulk modulus": 89.9, "isotropic shear modulus": 55.8, "isotropic Poisson's ratio": 0.243, "elastic constant C₁₁": 145, "elastic constant C₁₂": 62.4, "elastic constant C₄₄": 68.3}, "minus_measured": {"bulk modulus": 2.4, "isotropic shear modulus": 0.5, "isotropic Poisson's ratio": -0.001, "elastic constant C₁₁": 5, "elastic constant C₁₂": 0.4, "elastic constant C₄₄": -1.7}}], "hybrid functionals": [{"method": "B3LYP", "program": "our DFT code", "structure_from": "B3LYP", "calculation": "small strains in a hybrid", "notes": ["Our DFT code strained the relaxed crystal in B3LYP. Its stresses are corrected for a coarse k-mesh by runs of r²SCAN."], "values": {"bulk modulus": 77.6, "isotropic shear modulus": 56.5, "isotropic Poisson's ratio": 0.207, "elastic constant C₁₁": 132, "elastic constant C₁₂": 50.4, "elastic constant C₄₄": 70.1}, "minus_measured": {"bulk modulus": -9.9, "isotropic shear modulus": 1.2, "isotropic Poisson's ratio": -0.037, "elastic constant C₁₁": -8, "elastic constant C₁₂": -11.6, "elastic constant C₄₄": 0.1}, "vCPU_hours": 0.12, "longest_run": "Our DFT code, r²SCAN relaxation in a fixed cell for the elastic constants (2 atoms, 432 k-points, 3 steps): 13 s on 4 vCPUs (AMD EPYC)"}, {"method": "HSE06", "program": "our DFT code", "structure_from": "HSE06", "calculation": "small strains in HSE06", "notes": ["Our DFT code strained the relaxed crystal in HSE06. Its stresses are corrected for a coarse k-mesh by runs of r²SCAN."], "values": {"bulk modulus": 87.2, "isotropic shear modulus": 57.4, "isotropic Poisson's ratio": 0.23, "elastic constant C₁₁": 141, "elastic constant C₁₂": 60.2, "elastic constant C₄₄": 72.4}, "minus_measured": {"bulk modulus": -0.3, "isotropic shear modulus": 2.1, "isotropic Poisson's ratio": -0.014, "elastic constant C₁₁": 1, "elastic constant C₁₂": -1.8, "elastic constant C₄₄": 2.4}, "vCPU_hours": 0.19, "longest_run": "Our DFT code, HSE06 relaxation in a fixed cell for the elastic constants (2 atoms, 5×5×5 k-mesh, 2 steps): 31 s on 16 vCPUs (Intel Xeon)"}, {"method": "HSE06+D3", "program": "our DFT code", "structure_from": "HSE06+D3", "calculation": "small strains in HSE06", "notes": ["Our DFT code strained the relaxed crystal in HSE06+D3. Its stresses are corrected for a coarse k-mesh by runs of r²SCAN+rVV10."], "values": {"bulk modulus": 94.8, "isotropic shear modulus": 59.1, "isotropic Poisson's ratio": 0.242, "elastic constant C₁₁": 149, "elastic constant C₁₂": 67.5, "elastic constant C₄₄": 75.7}, "minus_measured": {"bulk modulus": 7.3, "isotropic shear modulus": 3.8, "isotropic Poisson's ratio": -0.002, "elastic constant C₁₁": 9, "elastic constant C₁₂": 5.5, "elastic constant C₄₄": 5.7}, "vCPU_hours": 0.12, "longest_run": "Our DFT code, HSE06+D3 relaxation in a fixed cell for the elastic constants (2 atoms, 5×5×5 k-mesh, 1 step): 16 s on 16 vCPUs (Intel Xeon)"}, {"method": "HSEsol", "program": "our DFT code", "structure_from": "HSEsol", "calculation": "small strains in a hybrid", "notes": ["Our DFT code strained the relaxed crystal in HSEsol. Its stresses are corrected for a coarse k-mesh by runs of r²SCAN."], "values": {"bulk modulus": 92.8, "isotropic shear modulus": 58.6, "isotropic Poisson's ratio": 0.239, "elastic constant C₁₁": 148, "elastic constant C₁₂": 65.2, "elastic constant C₄₄": 74.0}, "minus_measured": {"bulk modulus": 5.3, "isotropic shear modulus": 3.3, "isotropic Poisson's ratio": -0.005, "elastic constant C₁₁": 8, "elastic constant C₁₂": 3.2, "elastic constant C₄₄": 4.0}, "vCPU_hours": 0.12, "longest_run": "Our DFT code, r²SCAN relaxation in a fixed cell for the elastic constants (2 atoms, 432 k-points, 3 steps): 12 s on 4 vCPUs (AMD EPYC)"}, {"method": "PBE0", "program": "our DFT code", "structure_from": "PBE0", "calculation": "small strains in a hybrid", "notes": ["Our DFT code strained the relaxed crystal in PBE0. Its stresses are corrected for a coarse k-mesh by runs of r²SCAN."], "values": {"bulk modulus": 88.6, "isotropic shear modulus": 58.1, "isotropic Poisson's ratio": 0.231, "elastic constant C₁₁": 143, "elastic constant C₁₂": 61.3, "elastic constant C₄₄": 73.4}, "minus_measured": {"bulk modulus": 1.1, "isotropic shear modulus": 2.8, "isotropic Poisson's ratio": -0.013, "elastic constant C₁₁": 3, "elastic constant C₁₂": -0.7, "elastic constant C₄₄": 3.4}, "vCPU_hours": 0.11, "longest_run": "Our DFT code, r²SCAN relaxation in a fixed cell for the elastic constants (2 atoms, 432 k-points, 3 steps): 14 s on 4 vCPUs (AMD EPYC)"}, {"method": "r²SCAN0", "program": "our DFT code", "structure_from": "r²SCAN0", "calculation": "small strains in a hybrid", "notes": ["Our DFT code strained the relaxed crystal in r²SCAN0. Its stresses are corrected for a coarse k-mesh by runs of r²SCAN."], "values": {"bulk modulus": 94.0, "isotropic shear modulus": 61.4, "isotropic Poisson's ratio": 0.232, "elastic constant C₁₁": 152, "elastic constant C₁₂": 65.1, "elastic constant C₄₄": 77.5}, "minus_measured": {"bulk modulus": 6.5, "isotropic shear modulus": 6.1, "isotropic Poisson's ratio": -0.012, "elastic constant C₁₁": 12, "elastic constant C₁₂": 3.1, "elastic constant C₄₄": 7.5}, "vCPU_hours": 0.18, "longest_run": "Our DFT code, r²SCAN0 relaxation in a fixed cell for the elastic constants (2 atoms, 5×5×5 k-mesh, 2 steps): 23 s on 16 vCPUs (AMD EPYC)"}, {"method": "r²SCANh", "program": "our DFT code", "structure_from": "r²SCANh", "calculation": "small strains in a hybrid", "notes": ["Our DFT code strained the relaxed crystal in r²SCANh. Its stresses are corrected for a coarse k-mesh by runs of r²SCAN."], "values": {"bulk modulus": 89.8, "isotropic shear modulus": 59.4, "isotropic Poisson's ratio": 0.229, "elastic constant C₁₁": 146, "elastic constant C₁₂": 61.9, "elastic constant C₄₄": 75.0}, "minus_measured": {"bulk modulus": 2.3, "isotropic shear modulus": 4.1, "isotropic Poisson's ratio": -0.015, "elastic constant C₁₁": 6, "elastic constant C₁₂": -0.1, "elastic constant C₄₄": 5.0}, "vCPU_hours": 0.12, "longest_run": "Our DFT code, r²SCAN relaxation in a fixed cell for the elastic constants (2 atoms, 432 k-points, 3 steps): 12 s on 4 vCPUs (AMD EPYC)"}], "the RPA": [{"method": "RPA", "program": "VASP 6.6.1; our DFT code", "structure_from": "r²SCAN", "calculation": "the RPA on the bulk modulus", "uncertainty_of_the_calculation": {"bulk modulus": 3.5}, "values": {"bulk modulus": 91.8}, "minus_measured": {"bulk modulus": 4.3}}], "quantum Monte Carlo and coupled clusters": [{"method": "AFQMC, under hydrostatic pressure", "program": "Our DFT code; VASP 6.6.1", "structure_from": "r²SCAN", "calculation": "AFQMC on the volume", "qualified_as": {"bulk modulus": "in a supercell of 8 atoms, carried to the infinite crystal by the RPA"}, "uncertainty_of_the_calculation": {"bulk modulus": 7.0}, "notes": ["Our DFT code calculated the energy by auxiliary-field quantum Monte Carlo (AFQMC) at 18.32, 20.25 and 22.38 Å³ per atom, in a supercell of 8 atoms at one k-point, with a basis made from PBEsol's orbitals. VASP carried it to the infinite crystal by the random-phase approximation (RPA) on Hartree–Fock orbitals."], "values": {"bulk modulus": 94.8}, "minus_measured": {"bulk modulus": 7.3}}]}}